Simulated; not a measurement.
{"formula": "ZrS2", "space_group": "P-3m1", "property": "optical phonons", "units": {"highest phonon at Γ without LO–TO splitting": "cm⁻¹"}, "notes": ["A measured frequency includes anharmonicity, which a harmonic one leaves out, and a mode that the measurement doesn't see can lie higher.", "The starting structure is a calculated one from the Materials Project, with 3 atoms in the primitive cell.", "A method without structure_from relaxed the crystal itself. Its time sums all of its runs on this crystal, with any search of magnetic orders. A method with structure_from starts from that ground state, whose runs its time leaves out, and so does one with relaxed_again_from, which then relaxes the crystal by its own method. Runs on elements and free atoms, which many crystals share, are mostly left out too. Machines differ, so like runs' times can differ severalfold. K-points are counted before symmetry."], "caution": "Some of these results are doubtful; see the notes after them.", "measured": [{"quantity": "highest zone-centre phonon that isn't an LO mode", "value": 335, "conditions": "at room temperature, by Raman spectroscopy, on a single crystal", "source": "Singh et al., arXiv:2506.16695, 2025"}], "calculated": {"learned potentials": [{"method": "PET-MAD, harmonic, on a structure that the potential relaxed and DFT didn't", "program": "the learned potential PET-MAD", "relaxed_again_from": "r²SCAN+rVV10", "calculation": "harmonic phonons in a learned potential", "notes": ["PET-MAD learned no dispersion forces, so the low modes that move whole layers, chains or molecules are unsure."], "values": {"highest phonon at Γ without LO–TO splitting": 322}, "minus_measured": {"highest phonon at Γ without LO–TO splitting": -13}, "vCPU_hours": 0.023, "longest_run": "phonopy, phonon dispersion from given force constants (3 atoms): 2 s on 4 vCPUs (AMD EPYC)"}, {"method": "PET-OMAD, harmonic, on a structure that the potential relaxed and DFT didn't", "program": "the learned potential PET-OMAD", "relaxed_again_from": "r²SCAN+rVV10", "calculation": "harmonic phonons in a learned potential", "notes": ["PET-OMAD learned no dispersion forces, so the low modes that move whole layers, chains or molecules are unsure."], "values": {"highest phonon at Γ without LO–TO splitting": 328}, "minus_measured": {"highest phonon at Γ without LO–TO splitting": -7}, "vCPU_hours": 0.023, "longest_run": "phonopy, phonon spectrum and thermal properties from given force constants (3 atoms): 2 s on 4 vCPUs (AMD EPYC)"}, {"method": "PET-OMat, harmonic, on a structure that the potential relaxed and DFT didn't", "program": "the learned potential PET-OMat", "relaxed_again_from": "r²SCAN+rVV10", "calculation": "harmonic phonons in a learned potential", "notes": ["PET-OMat learned no dispersion forces, so the low modes that move whole layers, chains or molecules are unsure."], "values": {"highest phonon at Γ without LO–TO splitting": 324}, "minus_measured": {"highest phonon at Γ without LO–TO splitting": -11}, "vCPU_hours": 0.018, "longest_run": "phonopy, phonon spectrum and thermal properties from given force constants (3 atoms): 1 s on 4 vCPUs (AMD EPYC)"}], "the local density approximation": [{"method": "LDA", "program": "our DFT code", "structure_from": "LDA", "calculation": "lattice dynamics at Γ", "values": {"highest phonon at Γ without LO–TO splitting": 326}, "minus_measured": {"highest phonon at Γ without LO–TO splitting": -9}, "vCPU_hours": 0.01, "longest_run": "Our DFT code, LDA DFPT Γ-point phonons with their ground state (3 atoms, 450 k-points): 9 s on 4 vCPUs (AMD EPYC)"}], "GGAs": [{"method": "BLYP", "program": "our DFT code", "structure_from": "BLYP", "calculation": "lattice dynamics at Γ", "caution": "Some of these results are doubtful; see the notes after them.", "values": {"highest phonon at Γ without LO–TO splitting": 313}, "minus_measured": {"highest phonon at Γ without LO–TO splitting": -22}, "vCPU_hours": 0.0078, "longest_run": "Our DFT code, BLYP DFPT Γ-point phonons with their ground state (3 atoms, 144 k-points): 7 s on 4 vCPUs (AMD EPYC)"}, {"method": "PBE", "program": "our DFT code", "structure_from": "PBE", "calculation": "lattice dynamics at Γ", "values": {"highest phonon at Γ without LO–TO splitting": 319}, "minus_measured": {"highest phonon at Γ without LO–TO splitting": -16}, "vCPU_hours": 0.0089, "longest_run": "Our DFT code, PBE DFPT Γ-point phonons with their ground state (3 atoms, 243 k-points): 8 s on 4 vCPUs (Intel Xeon)"}, {"method": "PBEsol", "program": "our DFT code", "structure_from": "PBEsol", "calculation": "lattice dynamics at Γ", "values": {"highest phonon at Γ without LO–TO splitting": 323}, "minus_measured": {"highest phonon at Γ without LO–TO splitting": -12}, "vCPU_hours": 0.0056, "longest_run": "Our DFT code, PBEsol DFPT Γ-point phonons with their ground state (3 atoms, 288 k-points): 5 s on 4 vCPUs (AMD EPYC)"}, {"method": "PBEsol, harmonic, on the crystal relaxed again in that", "program": "our DFT code", "relaxed_again_from": "r²SCAN+rVV10", "calculation": "harmonic phonons", "values": {"highest phonon at Γ without LO–TO splitting": 323}, "minus_measured": {"highest phonon at Γ without LO–TO splitting": -12}, "vCPU_hours": 2.0, "longest_run": "Our DFT code, PBEsol DFPT permittivity and Born charges with their ground state (3 atoms, 288 k-points, 1,120-point non-uniform k-mesh for the field's response in a reduced basis): 54 s on 4 vCPUs (Intel Xeon)", "notes_on_the_results": {"notes": ["The crystal was first relaxed again in that method, from 22.84 to 22.36 Å³ per atom. That method has no dispersion forces, so the low modes that move whole layers, chains or molecules are unsure."]}}, {"method": "revPBE", "program": "our DFT code", "structure_from": "revPBE", "calculation": "lattice dynamics at Γ", "caution": "Some of these results are doubtful; see the notes after them.", "values": {"highest phonon at Γ without LO–TO splitting": 321}, "minus_measured": {"highest phonon at Γ without LO–TO splitting": -14}, "vCPU_hours": 0.0056, "longest_run": "Our DFT code, revPBE DFPT Γ-point phonons with their ground state (3 atoms, 243 k-points): 5 s on 4 vCPUs (AMD EPYC)"}, {"method": "RPBE", "program": "our DFT code", "structure_from": "RPBE", "calculation": "lattice dynamics at Γ", "caution": "Some of these results are doubtful; see the notes after them.", "values": {"highest phonon at Γ without LO–TO splitting": 317}, "minus_measured": {"highest phonon at Γ without LO–TO splitting": -18}, "vCPU_hours": 0.0078, "longest_run": "Our DFT code, RPBE DFPT Γ-point phonons with their ground state (3 atoms, 196 k-points): 7 s on 4 vCPUs (AMD EPYC)"}], "GGAs with dispersion forces": [{"method": "BEEF-vdW", "program": "VASP 6.6.1", "structure_from": "BEEF-vdW", "calculation": "lattice dynamics at Γ", "values": {"highest phonon at Γ without LO–TO splitting": 317}, "minus_measured": {"highest phonon at Γ without LO–TO splitting": -18}}, {"method": "optB86b-vdW", "program": "VASP 6.6.1", "structure_from": "optB86b-vdW", "calculation": "lattice dynamics at Γ", "values": {"highest phonon at Γ without LO–TO splitting": 321}, "minus_measured": {"highest phonon at Γ without LO–TO splitting": -14}}, {"method": "optB88-vdW", "program": "VASP 6.6.1", "structure_from": "optB88-vdW", "calculation": "lattice dynamics at Γ", "values": {"highest phonon at Γ without LO–TO splitting": 316}, "minus_measured": {"highest phonon at Γ without LO–TO splitting": -19}}, {"method": "PBE+D3", "program": "our DFT code", "structure_from": "PBE+D3", "calculation": "lattice dynamics at Γ", "values": {"highest phonon at Γ without LO–TO splitting": 323}, "minus_measured": {"highest phonon at Γ without LO–TO splitting": -12}, "vCPU_hours": 0.0089, "longest_run": "Our DFT code, PBE+D3 DFPT Γ-point phonons with their ground state (3 atoms, 450 k-points): 8 s on 4 vCPUs (AMD EPYC)"}, {"method": "rev-vdW-DF2", "program": "VASP 6.6.1", "structure_from": "rev-vdW-DF2", "calculation": "lattice dynamics at Γ", "values": {"highest phonon at Γ without LO–TO splitting": 320}, "minus_measured": {"highest phonon at Γ without LO–TO splitting": -15}}, {"method": "revPBE+D3", "program": "our DFT code", "structure_from": "revPBE+D3", "calculation": "lattice dynamics at Γ", "values": {"highest phonon at Γ without LO–TO splitting": 333}, "minus_measured": {"highest phonon at Γ without LO–TO splitting": -2}, "vCPU_hours": 0.0067, "longest_run": "Our DFT code, revPBE+D3 DFPT Γ-point phonons with their ground state (3 atoms, 450 k-points): 6 s on 4 vCPUs (AMD EPYC)"}, {"method": "rVV10", "program": "VASP 6.6.1", "structure_from": "rVV10", "calculation": "lattice dynamics at Γ", "values": {"highest phonon at Γ without LO–TO splitting": 311}, "minus_measured": {"highest phonon at Γ without LO–TO splitting": -24}}, {"method": "vdW-DF-cx", "program": "VASP 6.6.1", "structure_from": "vdW-DF-cx", "calculation": "lattice dynamics at Γ", "values": {"highest phonon at Γ without LO–TO splitting": 324}, "minus_measured": {"highest phonon at Γ without LO–TO splitting": -11}}, {"method": "vdW-DF2", "program": "VASP 6.6.1", "structure_from": "vdW-DF2", "calculation": "lattice dynamics at Γ", "values": {"highest phonon at Γ without LO–TO splitting": 301}, "minus_measured": {"highest phonon at Γ without LO–TO splitting": -34}}, {"method": "vdW-DF3-opt2", "program": "VASP 6.6.1", "structure_from": "vdW-DF3-opt2", "calculation": "lattice dynamics at Γ", "values": {"highest phonon at Γ without LO–TO splitting": 321}, "minus_measured": {"highest phonon at Γ without LO–TO splitting": -14}}], "meta-GGAs": [{"method": "LAK", "program": "VASP 6.6.1", "structure_from": "LAK", "calculation": "lattice dynamics at Γ", "values": {"highest phonon at Γ without LO–TO splitting": 322}, "minus_measured": {"highest phonon at Γ without LO–TO splitting": -13}}, {"method": "MS2", "program": "VASP 6.6.1", "structure_from": "MS2", "calculation": "lattice dynamics at Γ", "values": {"highest phonon at Γ without LO–TO splitting": 332}, "minus_measured": {"highest phonon at Γ without LO–TO splitting": -3}}, {"method": "OFR2", "program": "VASP 6.6.1", "structure_from": "OFR2", "calculation": "lattice dynamics at Γ", "values": {"highest phonon at Γ without LO–TO splitting": 329}, "minus_measured": {"highest phonon at Γ without LO–TO splitting": -6}}, {"method": "revTPSS", "program": "VASP 6.6.1", "structure_from": "revTPSS", "calculation": "lattice dynamics at Γ", "caution": "Some of these results are doubtful; see the notes after them.", "values": {"highest phonon at Γ without LO–TO splitting": 335}, "minus_measured": {"highest phonon at Γ without LO–TO splitting": 0}}, {"method": "r²SCAN", "program": "our DFT code", "structure_from": "r²SCAN", "calculation": "lattice dynamics at Γ", "values": {"highest phonon at Γ without LO–TO splitting": 327}, "minus_measured": {"highest phonon at Γ without LO–TO splitting": -8}, "vCPU_hours": 0.026, "longest_run": "Our DFT code, r²SCAN DFPT Γ-point phonons with their ground state (3 atoms, 243 k-points): 23 s on 4 vCPUs (Intel Xeon)"}, {"method": "r²SCAN+D3", "program": "our DFT code", "structure_from": "r²SCAN+D3", "calculation": "lattice dynamics at Γ", "values": {"highest phonon at Γ without LO–TO splitting": 329}, "minus_measured": {"highest phonon at Γ without LO–TO splitting": -6}, "vCPU_hours": 0.032, "longest_run": "Our DFT code, r²SCAN+D3 DFPT Γ-point phonons with their ground state (3 atoms, 288 k-points): 29 s on 4 vCPUs (Intel Xeon)"}, {"method": "r²SCAN+D4", "program": "our DFT code", "structure_from": "r²SCAN+D4", "calculation": "lattice dynamics at Γ", "values": {"highest phonon at Γ without LO–TO splitting": 328}, "minus_measured": {"highest phonon at Γ without LO–TO splitting": -7}, "vCPU_hours": 0.017, "longest_run": "Our DFT code, r²SCAN+D4 finite-difference Γ-point phonons with their ground state (3 atoms, 243 k-points): 15 s on 4 vCPUs (Intel Xeon)"}, {"method": "r²SCAN+rVV10", "program": "our DFT code", "structure_from": "r²SCAN+rVV10", "calculation": "lattice dynamics at Γ", "values": {"highest phonon at Γ without LO–TO splitting": 328}, "minus_measured": {"highest phonon at Γ without LO–TO splitting": -7}, "vCPU_hours": 0.05, "longest_run": "Our DFT code, r²SCAN+rVV10 finite-difference Γ-point phonons with their ground state (3 atoms, 288 k-points): 45 s on 4 vCPUs (AMD EPYC)"}, {"method": "r²SCAN+rVV10, harmonic", "program": "our DFT code", "structure_from": "r²SCAN+rVV10", "calculation": "harmonic phonons", "values": {"highest phonon at Γ without LO–TO splitting": 328}, "minus_measured": {"highest phonon at Γ without LO–TO splitting": -7}, "vCPU_hours": 12, "longest_run": "Our DFT code, r²SCAN+rVV10 single point (18 atoms, 96 k-points): 2.2 min on 16 vCPUs (Intel Xeon)"}, {"method": "r²SCAN-L", "program": "VASP 6.6.1", "structure_from": "r²SCAN-L", "calculation": "lattice dynamics at Γ", "values": {"highest phonon at Γ without LO–TO splitting": 324}, "minus_measured": {"highest phonon at Γ without LO–TO splitting": -11}}, {"method": "SCAN", "program": "VASP 6.6.1", "structure_from": "SCAN", "calculation": "lattice dynamics at Γ", "values": {"highest phonon at Γ without LO–TO splitting": 327}, "minus_measured": {"highest phonon at Γ without LO–TO splitting": -8}}], "hybrid functionals": [{"method": "B3LYP", "program": "our DFT code", "structure_from": "B3LYP", "calculation": "lattice dynamics at Γ", "caution": "Some of these results are doubtful; see the notes after them.", "values": {"highest phonon at Γ without LO–TO splitting": 333}, "minus_measured": {"highest phonon at Γ without LO–TO splitting": -2}, "vCPU_hours": 0.39, "longest_run": "Our DFT code, B3LYP DFPT Γ-point phonons with their ground state (3 atoms, 144 k-points): 88 s on 16 vCPUs (AMD EPYC)"}, {"method": "HSE06", "program": "our DFT code", "structure_from": "HSE06", "calculation": "lattice dynamics at Γ", "values": {"highest phonon at Γ without LO–TO splitting": 341}, "minus_measured": {"highest phonon at Γ without LO–TO splitting": 6}, "vCPU_hours": 0.37, "longest_run": "Our DFT code, HSE06 DFPT Γ-point phonons with their ground state (3 atoms, 243 k-points): 83 s on 16 vCPUs (AMD EPYC)"}, {"method": "HSE06+D3", "program": "our DFT code", "structure_from": "HSE06+D3", "calculation": "lattice dynamics at Γ", "values": {"highest phonon at Γ without LO–TO splitting": 346}, "minus_measured": {"highest phonon at Γ without LO–TO splitting": 11}, "vCPU_hours": 0.33, "longest_run": "Our DFT code, HSE06+D3 DFPT Γ-point phonons with their ground state (3 atoms, 288 k-points): 75 s on 16 vCPUs (AMD EPYC)"}, {"method": "HSEsol", "program": "our DFT code", "structure_from": "HSEsol", "calculation": "lattice dynamics at Γ", "values": {"highest phonon at Γ without LO–TO splitting": 342}, "minus_measured": {"highest phonon at Γ without LO–TO splitting": 7}, "vCPU_hours": 0.44, "longest_run": "Our DFT code, HSEsol DFPT Γ-point phonons with their ground state (3 atoms, 243 k-points): 1.7 min on 16 vCPUs (Intel Xeon)"}, {"method": "PBE0", "program": "our DFT code", "structure_from": "PBE0", "calculation": "lattice dynamics at Γ", "values": {"highest phonon at Γ without LO–TO splitting": 343}, "minus_measured": {"highest phonon at Γ without LO–TO splitting": 8}, "vCPU_hours": 0.34, "longest_run": "Our DFT code, PBE0 DFPT Γ-point phonons with their ground state (3 atoms, 243 k-points): 76 s on 16 vCPUs (AMD EPYC)"}, {"method": "r²SCAN0", "program": "our DFT code", "structure_from": "r²SCAN0", "calculation": "lattice dynamics at Γ", "values": {"highest phonon at Γ without LO–TO splitting": 344}, "minus_measured": {"highest phonon at Γ without LO–TO splitting": 9}, "vCPU_hours": 0.45, "longest_run": "Our DFT code, r²SCAN0 DFPT Γ-point phonons with their ground state (3 atoms, 243 k-points): 1.7 min on 16 vCPUs (Intel Xeon)"}, {"method": "r²SCANh", "program": "our DFT code", "structure_from": "r²SCANh", "calculation": "lattice dynamics at Γ", "values": {"highest phonon at Γ without LO–TO splitting": 334}, "minus_measured": {"highest phonon at Γ without LO–TO splitting": -1}, "vCPU_hours": 0.64, "longest_run": "Our DFT code, r²SCANh DFPT Γ-point phonons with their ground state (3 atoms, 243 k-points): 2.4 min on 16 vCPUs (Intel Xeon)"}]}, "without_a_value": [{"methods": ["lattice dynamics at Γ, on AM05 in VASP"], "why": "Our set-up doesn't run it: It has no ground state to start from. The electrons did not reach self-consistency."}], "notes_on_the_results": {"notes_on_several_methods": [{"methods": ["BLYP", "revPBE", "RPBE", "revTPSS", "B3LYP"], "note": "Its relaxation moved far from the starting structure, so its bonding may differ from the real crystal's."}, {"methods": ["BLYP", "revPBE", "RPBE", "revTPSS", "B3LYP"], "note": "Its layers, chains or molecules are all but unbound in this functional, so its volume probably depends on where the relaxation stopped."}]}}